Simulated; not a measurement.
{"formula": "NaYbS2", "space_group": "R-3m", "property": "effective moment of the f ion", "units": {"effective moment of the f ion": "μB"}, "notes": ["The starting structure is a measured one from the Crystallography Open Database, with 4 atoms in the primitive cell.", "Each ground state has the lowest of a few collinear magnetic orders, which needn't be the real crystal's.", "A method without structure_from relaxed the crystal itself. Its time sums all of its runs on this crystal, with any search of magnetic orders. A method with structure_from starts from that ground state, whose runs its time leaves out, and so does one with relaxed_again_from, which then relaxes the crystal by its own method. Runs on elements and free atoms, which many crystals share, are mostly left out too. Machines differ, so like runs' times can differ severalfold. K-points are counted before symmetry."], "measured": [{"quantity": "effective moment of the f ion", "value": 4.5, "conditions": "with the field in the basal plane, fitted from 80 to 400 K, by magnetic susceptibility, on a single crystal", "source": "Baenitz et al., arXiv:1809.01947, 2018"}], "calculated": {"other methods": [{"method": "the free ion's multiplets, at 300 K", "program": "Elk 10.2.4; Quantum ESPRESSO 7.5 for the free ion's tabulated level and orbital", "structure_from": "r²SCAN", "calculation": "the Hubbard-I limit", "magnetic_order_of_its_ground_state": "antiferromagnetic", "notes": ["The ground state's runs didn't search the filling of the open d or f shell, so a state of lower energy, perhaps with a gap, may have been missed."], "values": {"effective moment of the f ion": 4.54}, "minus_measured": {"effective moment of the f ion": 0.04}, "vCPU_hours": 0.11, "longest_run": "Elk, PBEsol all-electron ground state with f electrons in the core (4 atoms): 35 s on 4 vCPUs (Intel Xeon)", "notes_on_the_results": {"notes": ["The smallest gap is probably that from the filled bands to 4f, here 2.2 eV."]}}]}, "notes_on_the_results": {"notes": ["A measured effective moment comes from a fit, which the crystal field, mixed valence and the conduction electrons all shift from the free ion's."]}}